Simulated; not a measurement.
{"formula": "SrSeO4", "space_group": "P2_1/c", "property": "cell", "units": {"volume": "Å³ per atom", "a": "Å", "b": "Å", "c": "Å", "β": "degrees"}, "notes": ["The measured volume is a single paper's, mostly at room temperature, and other papers' can differ from it by 1 or 2%.", "A calculated cell leaves out zero-point and thermal expansion, unless its method names them.", "The starting structure is a measured one from the Crystallography Open Database, with 24 atoms in the primitive cell.", "The measured cell has been carried to the calculated one's setting, which needn't be its paper's.", "A method without structure_from relaxed the crystal itself. Its time sums all of its runs on this crystal, with any search of magnetic orders. A method with structure_from starts from that ground state, whose runs its time leaves out, and so does one with relaxed_again_from, which then relaxes the crystal by its own method. Runs on elements and free atoms, which many crystals share, are mostly left out too. Machines differ, so like runs' times can differ severalfold. K-points are counted before symmetry."], "measured": [{"quantity": "volume", "value": 14.52, "conditions": "at an unlisted temperature", "source": "Effenberger and Pertlik, Zeitschrift für Kristallographie, 1986; COD 9014342"}, {"quantity": "a", "value": 6.874, "conditions": "at an unlisted temperature", "source": "Effenberger and Pertlik, Zeitschrift für Kristallographie, 1986; COD 9014342"}, {"quantity": "b", "value": 7.34, "conditions": "at an unlisted temperature", "source": "Effenberger and Pertlik, Zeitschrift für Kristallographie, 1986; COD 9014342"}, {"quantity": "c", "value": 8.656, "conditions": "at an unlisted temperature", "source": "Effenberger and Pertlik, Zeitschrift für Kristallographie, 1986; COD 9014342"}, {"quantity": "β", "value": 127.08, "conditions": "at an unlisted temperature", "source": "Effenberger and Pertlik, Zeitschrift für Kristallographie, 1986; COD 9014342"}], "calculated": {"the local density approximation": [{"method": "LDA", "program": "our DFT code", "values": {"volume": 13.72, "a": 6.737, "b": 7.211, "c": 8.491, "β": 127.05}, "minus_measured": {"volume": -0.8, "a": -0.137, "b": -0.129, "c": -0.165, "β": -0.03}, "volume_above_measured_percent": -5.5, "vCPU_hours": 0.14, "longest_run": "Our DFT code, LDA single point (24 atoms, 36 k-points, spin-polarised): 18 s on 4 vCPUs (AMD EPYC)"}], "GGAs": [{"method": "AM05", "program": "VASP 6.6.1", "values": {"volume": 14.82, "a": 6.892, "b": 7.403, "c": 8.676, "β": 126.56}, "minus_measured": {"volume": 0.3, "a": 0.018, "b": 0.063, "c": 0.02, "β": -0.52}, "volume_above_measured_percent": 2.0}, {"method": "BLYP", "program": "our DFT code", "values": {"volume": 15.8, "a": 7.067, "b": 7.551, "c": 8.851, "β": 126.58}, "minus_measured": {"volume": 1.28, "a": 0.193, "b": 0.211, "c": 0.195, "β": -0.5}, "volume_above_measured_percent": 8.9, "vCPU_hours": 0.16, "longest_run": "Our DFT code, BLYP single point (24 atoms, 36 k-points, spin-polarised): 19 s on 4 vCPUs (AMD EPYC)"}, {"method": "PBE", "program": "VASP 6.6.1", "values": {"volume": 15.31, "a": 6.971, "b": 7.482, "c": 8.771, "β": 126.56}, "minus_measured": {"volume": 0.79, "a": 0.097, "b": 0.142, "c": 0.115, "β": -0.52}, "volume_above_measured_percent": 5.5}, {"method": "PBE", "program": "our DFT code", "values": {"volume": 15.26, "a": 6.961, "b": 7.474, "c": 8.761, "β": 126.56}, "minus_measured": {"volume": 0.74, "a": 0.087, "b": 0.134, "c": 0.105, "β": -0.52}, "volume_above_measured_percent": 5.1, "vCPU_hours": 0.17, "longest_run": "Our DFT code, PBE single point (24 atoms, 36 k-points, spin-polarised): 18 s on 4 vCPUs (AMD EPYC)"}, {"method": "PBEsol", "program": "our DFT code", "values": {"volume": 14.43, "a": 6.841, "b": 7.337, "c": 8.619, "β": 126.79}, "minus_measured": {"volume": -0.09, "a": -0.033, "b": -0.003, "c": -0.037, "β": -0.29}, "volume_above_measured_percent": -0.6, "vCPU_hours": 0.29, "longest_run": "Our DFT code, PBEsol single point (24 atoms, 120 k-points): 30 s on 16 vCPUs (Intel Xeon)"}, {"method": "PBEsol", "program": "VASP 6.6.1", "values": {"volume": 14.51, "a": 6.851, "b": 7.352, "c": 8.631, "β": 126.76}, "minus_measured": {"volume": -0.01, "a": -0.023, "b": 0.012, "c": -0.025, "β": -0.32}, "volume_above_measured_percent": 0.0}, {"method": "revPBE", "program": "our DFT code", "values": {"volume": 15.98, "a": 7.047, "b": 7.591, "c": 8.882, "β": 126.2}, "minus_measured": {"volume": 1.46, "a": 0.173, "b": 0.251, "c": 0.226, "β": -0.88}, "volume_above_measured_percent": 10.0, "vCPU_hours": 0.18, "longest_run": "Our DFT code, revPBE single point (24 atoms, 36 k-points, spin-polarised): 20 s on 4 vCPUs (AMD EPYC)"}, {"method": "RPBE", "program": "our DFT code", "values": {"volume": 16.2, "a": 7.07, "b": 7.627, "c": 8.923, "β": 126.08}, "minus_measured": {"volume": 1.68, "a": 0.196, "b": 0.287, "c": 0.267, "β": -1.0}, "volume_above_measured_percent": 11.6, "vCPU_hours": 0.26, "longest_run": "Our DFT code, RPBE relaxation (24 atoms, 36 k-points, 7 steps): 23 s on 16 vCPUs (Intel Xeon)"}], "GGAs with dispersion forces": [{"method": "BEEF-vdW", "program": "VASP 6.6.1", "values": {"volume": 15.61, "a": 7.023, "b": 7.53, "c": 8.83, "β": 126.66}, "minus_measured": {"volume": 1.09, "a": 0.149, "b": 0.19, "c": 0.174, "β": -0.42}, "volume_above_measured_percent": 7.5}, {"method": "optB86b-vdW", "program": "VASP 6.6.1", "values": {"volume": 14.63, "a": 6.882, "b": 7.368, "c": 8.684, "β": 127.12}, "minus_measured": {"volume": 0.11, "a": 0.008, "b": 0.028, "c": 0.028, "β": 0.04}, "volume_above_measured_percent": 0.8}, {"method": "optB88-vdW", "program": "VASP 6.6.1", "values": {"volume": 14.72, "a": 6.902, "b": 7.381, "c": 8.701, "β": 127.13}, "minus_measured": {"volume": 0.2, "a": 0.028, "b": 0.041, "c": 0.045, "β": 0.05}, "volume_above_measured_percent": 1.4}, {"method": "PBE+D3", "program": "our DFT code", "values": {"volume": 14.74, "a": 6.9, "b": 7.386, "c": 8.692, "β": 126.98}, "minus_measured": {"volume": 0.22, "a": 0.026, "b": 0.046, "c": 0.036, "β": -0.1}, "volume_above_measured_percent": 1.6, "vCPU_hours": 0.31, "longest_run": "Our DFT code, PBE+D3 single point with band energies (24 atoms, 30 k-points, bands at 88 k-points): 29 s on 16 vCPUs (Intel Xeon)"}, {"method": "rev-vdW-DF2", "program": "VASP 6.6.1", "values": {"volume": 14.68, "a": 6.891, "b": 7.375, "c": 8.688, "β": 127.08}, "minus_measured": {"volume": 0.16, "a": 0.017, "b": 0.035, "c": 0.032, "β": 0.0}, "volume_above_measured_percent": 1.1}, {"method": "revPBE+D3", "program": "our DFT code", "values": {"volume": 14.89, "a": 6.927, "b": 7.408, "c": 8.733, "β": 127.11}, "minus_measured": {"volume": 0.37, "a": 0.053, "b": 0.068, "c": 0.077, "β": 0.03}, "volume_above_measured_percent": 2.6, "vCPU_hours": 0.16, "longest_run": "Our DFT code, revPBE+D3 single point (24 atoms, 36 k-points, spin-polarised): 20 s on 4 vCPUs (AMD EPYC)"}, {"method": "rVV10", "program": "VASP 6.6.1", "values": {"volume": 14.9, "a": 6.937, "b": 7.406, "c": 8.736, "β": 127.2}, "minus_measured": {"volume": 0.38, "a": 0.063, "b": 0.066, "c": 0.08, "β": 0.12}, "volume_above_measured_percent": 2.6}, {"method": "vdW-DF-cx", "program": "VASP 6.6.1", "values": {"volume": 14.56, "a": 6.865, "b": 7.358, "c": 8.666, "β": 127.04}, "minus_measured": {"volume": 0.04, "a": -0.009, "b": 0.018, "c": 0.01, "β": -0.04}, "volume_above_measured_percent": 0.3}, {"method": "vdW-DF2", "program": "VASP 6.6.1", "values": {"volume": 15.63, "a": 7.058, "b": 7.519, "c": 8.862, "β": 127.07}, "minus_measured": {"volume": 1.11, "a": 0.184, "b": 0.179, "c": 0.206, "β": -0.01}, "volume_above_measured_percent": 7.7}, {"method": "vdW-DF3-opt2", "program": "VASP 6.6.1", "values": {"volume": 14.54, "a": 6.871, "b": 7.352, "c": 8.665, "β": 127.13}, "minus_measured": {"volume": 0.02, "a": -0.003, "b": 0.012, "c": 0.009, "β": 0.05}, "volume_above_measured_percent": 0.2}], "meta-GGAs": [{"method": "LAK", "program": "VASP 6.6.1", "values": {"volume": 14.69, "a": 6.898, "b": 7.376, "c": 8.69, "β": 127.14}, "minus_measured": {"volume": 0.17, "a": 0.024, "b": 0.036, "c": 0.034, "β": 0.06}, "volume_above_measured_percent": 1.2}, {"method": "MS2", "program": "VASP 6.6.1", "values": {"volume": 14.64, "a": 6.868, "b": 7.376, "c": 8.662, "β": 126.8}, "minus_measured": {"volume": 0.12, "a": -0.006, "b": 0.036, "c": 0.006, "β": -0.28}, "volume_above_measured_percent": 0.8}, {"method": "revTPSS", "program": "VASP 6.6.1", "values": {"volume": 14.84, "a": 6.892, "b": 7.409, "c": 8.7, "β": 126.69}, "minus_measured": {"volume": 0.32, "a": 0.018, "b": 0.069, "c": 0.044, "β": -0.39}, "volume_above_measured_percent": 2.2}, {"method": "r²SCAN", "program": "our DFT code", "values": {"volume": 14.57, "a": 6.871, "b": 7.355, "c": 8.665, "β": 127.03}, "minus_measured": {"volume": 0.05, "a": -0.003, "b": 0.015, "c": 0.009, "β": -0.05}, "volume_above_measured_percent": 0.3, "vCPU_hours": 0.23, "longest_run": "Our DFT code, r²SCAN single point with band energies (24 atoms, 36 k-points, bands at 89 k-points): 15 s on 16 vCPUs (AMD EPYC)"}, {"method": "r²SCAN", "program": "VASP 6.6.1", "values": {"volume": 14.59, "a": 6.874, "b": 7.36, "c": 8.667, "β": 127}, "minus_measured": {"volume": 0.07, "a": 0.0, "b": 0.02, "c": 0.011, "β": -0.08}, "volume_above_measured_percent": 0.5}, {"method": "r²SCAN+D3", "program": "our DFT code", "values": {"volume": 14.35, "a": 6.839, "b": 7.32, "c": 8.633, "β": 127.15}, "minus_measured": {"volume": -0.17, "a": -0.035, "b": -0.02, "c": -0.023, "β": 0.07}, "volume_above_measured_percent": -1.1, "vCPU_hours": 0.29, "longest_run": "Our DFT code, r²SCAN+D3 relaxation (24 atoms, 36 k-points, 6 steps): 23 s on 16 vCPUs (AMD EPYC)"}, {"method": "r²SCAN+D4", "program": "our DFT code", "values": {"volume": 14.39, "a": 6.846, "b": 7.324, "c": 8.637, "β": 127.13}, "minus_measured": {"volume": -0.13, "a": -0.028, "b": -0.016, "c": -0.019, "β": 0.05}, "volume_above_measured_percent": -0.9, "vCPU_hours": 0.41, "longest_run": "Our DFT code, r²SCAN+D4 single point with band energies (24 atoms, 36 k-points, bands at 89 k-points): 34 s on 16 vCPUs (Intel Xeon)"}, {"method": "r²SCAN+rVV10", "program": "our DFT code", "values": {"volume": 14.29, "a": 6.83, "b": 7.308, "c": 8.628, "β": 127.24}, "minus_measured": {"volume": -0.23, "a": -0.044, "b": -0.032, "c": -0.028, "β": 0.16}, "volume_above_measured_percent": -1.6, "vCPU_hours": 0.16, "longest_run": "Our DFT code, r²SCAN+rVV10 single point (24 atoms, 36 k-points, spin-polarised): 45 s on 4 vCPUs (Intel Xeon Platinum 8259CL)"}, {"method": "SCAN", "program": "VASP 6.6.1", "values": {"volume": 14.36, "a": 6.834, "b": 7.318, "c": 8.632, "β": 127.04}, "minus_measured": {"volume": -0.16, "a": -0.04, "b": -0.022, "c": -0.024, "β": -0.04}, "volume_above_measured_percent": -1.1}], "hybrid functionals": [{"method": "B3LYP", "program": "our DFT code", "values": {"volume": 15.22, "a": 7, "b": 7.451, "c": 8.752, "β": 126.84}, "minus_measured": {"volume": 0.7, "a": 0.126, "b": 0.111, "c": 0.096, "β": -0.24}, "volume_above_measured_percent": 4.8, "vCPU_hours": 0.8, "longest_run": "Our DFT code, r²SCAN single point with band energies (24 atoms, 30 k-points, bands at 86 k-points): 50 s on 16 vCPUs (Intel Xeon)"}, {"method": "HSE06", "program": "our DFT code", "values": {"volume": 14.79, "a": 6.91, "b": 7.39, "c": 8.674, "β": 126.72}, "minus_measured": {"volume": 0.27, "a": 0.036, "b": 0.05, "c": 0.018, "β": -0.36}, "volume_above_measured_percent": 1.9, "vCPU_hours": 0.72, "longest_run": "Our DFT code, HSE06 single point with band energies (24 atoms, 20 k-points, bands at 3 k-points): 54 s on 16 vCPUs (Intel Xeon)"}, {"method": "HSE06", "program": "VASP 6.6.1", "values": {"volume": 14.82, "a": 6.908, "b": 7.399, "c": 8.672, "β": 126.67}, "minus_measured": {"volume": 0.3, "a": 0.034, "b": 0.059, "c": 0.016, "β": -0.41}, "volume_above_measured_percent": 2.0}, {"method": "HSE06+D3", "program": "our DFT code", "values": {"volume": 14.22, "a": 6.828, "b": 7.295, "c": 8.593, "β": 127.1}, "minus_measured": {"volume": -0.3, "a": -0.046, "b": -0.045, "c": -0.063, "β": 0.02}, "volume_above_measured_percent": -2.0, "vCPU_hours": 0.43, "longest_run": "Our DFT code, r²SCAN+rVV10 single point (24 atoms, 36 k-points, spin-polarised): 45 s on 4 vCPUs (Intel Xeon Platinum 8259CL)"}, {"method": "HSEsol", "program": "our DFT code", "values": {"volume": 14.2, "a": 6.819, "b": 7.291, "c": 8.57, "β": 126.88}, "minus_measured": {"volume": -0.32, "a": -0.055, "b": -0.049, "c": -0.086, "β": -0.2}, "volume_above_measured_percent": -2.2, "vCPU_hours": 2.0, "longest_run": "Our DFT code, HSEsol relaxation (24 atoms, 12 k-points, 7 steps): 4.3 min on 16 vCPUs (AMD EPYC)"}, {"method": "PBE0", "program": "our DFT code", "values": {"volume": 14.76, "a": 6.907, "b": 7.385, "c": 8.669, "β": 126.74}, "minus_measured": {"volume": 0.24, "a": 0.033, "b": 0.045, "c": 0.013, "β": -0.34}, "volume_above_measured_percent": 1.7, "vCPU_hours": 0.6, "longest_run": "Our DFT code, PBE0 relaxation (24 atoms, 12 k-points, 6 steps): 33 s on 16 vCPUs (AMD EPYC)"}, {"method": "r²SCAN0", "program": "our DFT code", "values": {"volume": 14.35, "a": 6.846, "b": 7.312, "c": 8.616, "β": 127.01}, "minus_measured": {"volume": -0.17, "a": -0.028, "b": -0.028, "c": -0.04, "β": -0.07}, "volume_above_measured_percent": -1.2, "vCPU_hours": 0.79, "longest_run": "Our DFT code, r²SCAN0 relaxation (24 atoms, 12 k-points, 5 steps): 85 s on 16 vCPUs (AMD EPYC)"}, {"method": "r²SCANh", "program": "our DFT code", "values": {"volume": 14.48, "a": 6.861, "b": 7.339, "c": 8.644, "β": 127.01}, "minus_measured": {"volume": -0.04, "a": -0.013, "b": -0.001, "c": -0.012, "β": -0.07}, "volume_above_measured_percent": -0.3, "vCPU_hours": 0.58, "longest_run": "Our DFT code, r²SCANh relaxation (24 atoms, 12 k-points, 5 steps): 38 s on 16 vCPUs (AMD EPYC)"}]}, "without_a_value": [{"methods": ["r²SCAN in ABINIT"]}, {"methods": ["r²SCAN-L in VASP"], "why": "Our set-up doesn't run it."}, {"methods": ["OFR2 in VASP"], "why": "Our set-up doesn't run it."}]}